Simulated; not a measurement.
{"formula": "TmZn", "space_group": "Pm-3m", "property": "magnetic order and moments", "units": {}, "notes": ["A real order can be non-collinear, or repeat over a longer distance than any of the few arrangements that are calculated.", "The measured volume is a single paper's, mostly at room temperature, and other papers' can differ from it by 1 or 2%.", "The starting structure is a measured one from the Crystallography Open Database, with 2 atoms in the primitive cell.", "Our PAW files hold the 4f electrons of Tm in the core, as those of a trivalent ion, so its 4f moments and levels are left out unless a method treats that shell by name.", "A method without structure_from relaxed the crystal itself. Its time sums all of its runs on this crystal, with any search of magnetic orders. A method with structure_from starts from that ground state, whose runs its time leaves out, and so does one with relaxed_again_from, which then relaxes the crystal by its own method. Runs on elements and free atoms, which many crystals share, are mostly left out too. Machines differ, so like runs' times can differ severalfold. K-points are counted before symmetry."], "measured": [{"quantity": "magnetic order", "value": "ferromagnetic", "conditions": "by magnetisation and heat capacity, at low temperature", "source": "Li et al., Applied Physics Letters, 2015", "remark": "The calculation holds the 4f electrons of Tm in the core, and so leaves out their moments."}], "calculated": {"the local density approximation": [{"method": "LDA, among collinear orders", "program": "our DFT code", "values": {"magnetic order": "none"}, "volume_above_measured_percent": -8.8, "vCPU_hours": 0.11, "longest_run": "Our DFT code, LDA relaxation (2 atoms, 2,000 k-points, 7 steps): 17 s on 4 vCPUs (Intel Xeon)"}], "GGAs": [{"method": "AM05, among collinear orders", "program": "VASP 6.6.1", "values": {"magnetic order": "none"}, "volume_above_measured_percent": -4.1}, {"method": "BLYP, among collinear orders", "program": "our DFT code", "values": {"magnetic order": "none"}, "volume_above_measured_percent": 4.7, "vCPU_hours": 0.14, "longest_run": "Our DFT code, BLYP relaxation (2 atoms, 2,000 k-points, 7 steps): 17 s on 4 vCPUs (Intel Xeon)"}, {"method": "PBE, among collinear orders", "program": "our DFT code", "values": {"magnetic order": "none"}, "volume_above_measured_percent": 0.5, "vCPU_hours": 0.11, "longest_run": "Our DFT code, PBE relaxation (2 atoms, 2,000 k-points, 6 steps): 15 s on 4 vCPUs (Intel Xeon)"}, {"method": "PBEsol, among collinear orders", "program": "our DFT code", "values": {"magnetic order": "none"}, "volume_above_measured_percent": -4.6, "vCPU_hours": 0.13, "longest_run": "Our DFT code, PBEsol relaxation (2 atoms, 2,000 k-points, 7 steps): 18 s on 4 vCPUs (Intel Xeon)"}, {"method": "revPBE, among collinear orders", "program": "our DFT code", "values": {"magnetic order": "none"}, "volume_above_measured_percent": 3.4, "vCPU_hours": 0.13, "longest_run": "Our DFT code, revPBE relaxation (2 atoms, 2,000 k-points, 7 steps): 18 s on 4 vCPUs (Intel Xeon)"}, {"method": "RPBE, among collinear orders", "program": "our DFT code", "values": {"magnetic order": "none"}, "volume_above_measured_percent": 4.4, "vCPU_hours": 0.15, "longest_run": "Our DFT code, RPBE relaxation (2 atoms, 2,000 k-points, spin-polarised, 7 steps): 44 s on 4 vCPUs (Intel Xeon)"}], "GGAs with dispersion forces": [{"method": "BEEF-vdW, among collinear orders", "program": "VASP 6.6.1", "values": {"magnetic order": "none"}, "volume_above_measured_percent": 1.3}, {"method": "optB86b-vdW, among collinear orders", "program": "VASP 6.6.1", "values": {"magnetic order": "none"}, "volume_above_measured_percent": -2.6}, {"method": "optB88-vdW, among collinear orders", "program": "VASP 6.6.1", "values": {"magnetic order": "none"}, "volume_above_measured_percent": -1.2}, {"method": "PBE+D3, among collinear orders", "program": "our DFT code", "values": {"magnetic order": "none"}, "volume_above_measured_percent": -3.7, "vCPU_hours": 0.12, "longest_run": "Our DFT code, PBE+D3 relaxation (2 atoms, 2,000 k-points, 7 steps): 18 s on 4 vCPUs (Intel Xeon)"}, {"method": "rev-vdW-DF2, among collinear orders", "program": "VASP 6.6.1", "values": {"magnetic order": "none"}, "volume_above_measured_percent": -2.3}, {"method": "revPBE+D3, among collinear orders", "program": "our DFT code", "values": {"magnetic order": "none"}, "volume_above_measured_percent": -4.6, "vCPU_hours": 0.14, "longest_run": "Our DFT code, revPBE+D3 relaxation (2 atoms, 2,000 k-points, 7 steps): 17 s on 4 vCPUs (Intel Xeon)"}, {"method": "rVV10, among collinear orders", "program": "VASP 6.6.1", "values": {"magnetic order": "none"}, "volume_above_measured_percent": 1.3}, {"method": "vdW-DF-cx, among collinear orders", "program": "VASP 6.6.1", "values": {"magnetic order": "none"}, "volume_above_measured_percent": -3.9}, {"method": "vdW-DF2, among collinear orders", "program": "VASP 6.6.1", "values": {"magnetic order": "none"}, "volume_above_measured_percent": 7.1}, {"method": "vdW-DF3-opt2, among collinear orders", "program": "VASP 6.6.1", "values": {"magnetic order": "none"}, "volume_above_measured_percent": -2.9}], "meta-GGAs": [{"method": "LAK, among collinear orders", "program": "VASP 6.6.1", "values": {"magnetic order": "none"}, "volume_above_measured_percent": 3.0}, {"method": "MS2, among collinear orders", "program": "VASP 6.6.1", "values": {"magnetic order": "none"}, "volume_above_measured_percent": -4.5}, {"method": "OFR2, among collinear orders", "program": "VASP 6.6.1", "values": {"magnetic order": "none"}, "volume_above_measured_percent": -4.4}, {"method": "revTPSS, among collinear orders", "program": "VASP 6.6.1", "values": {"magnetic order": "none"}, "volume_above_measured_percent": -4.3}, {"method": "r²SCAN+D3, among collinear orders", "program": "our DFT code", "values": {"magnetic order": "none"}, "volume_above_measured_percent": -4.0, "vCPU_hours": 0.22, "longest_run": "Our DFT code, r²SCAN+D3 single point (4 atoms, 864 k-points, spin-polarised, light settings): 24 s on 4 vCPUs (Intel Xeon)"}, {"method": "r²SCAN+D4, among collinear orders", "program": "our DFT code", "values": {"magnetic order": "none"}, "volume_above_measured_percent": -3.0, "vCPU_hours": 0.21, "longest_run": "Our DFT code, r²SCAN+D4 single point (4 atoms, 864 k-points, spin-polarised, light settings): 23 s on 4 vCPUs (Intel Xeon)"}, {"method": "r²SCAN+rVV10, among collinear orders", "program": "our DFT code", "values": {"magnetic order": "none"}, "volume_above_measured_percent": -3.6, "vCPU_hours": 0.27, "longest_run": "Our DFT code, r²SCAN+rVV10 relaxation (2 atoms, 2,000 k-points, 7 steps): 33 s on 4 vCPUs (Intel Xeon)"}, {"method": "r²SCAN, among collinear orders", "program": "our DFT code", "values": {"magnetic order": "none"}, "volume_above_measured_percent": -2.2, "vCPU_hours": 0.22, "longest_run": "Our DFT code, r²SCAN single point (4 atoms, 864 k-points, spin-polarised, light settings): 26 s on 4 vCPUs (Intel Xeon)"}, {"method": "r²SCAN, among collinear orders", "program": "VASP 6.6.1", "values": {"magnetic order": "none"}, "volume_above_measured_percent": -1.9}, {"method": "SCAN, among collinear orders", "program": "VASP 6.6.1", "values": {"magnetic order": "none"}, "volume_above_measured_percent": -3.6}], "hybrid functionals": [{"method": "B3LYP, among a few collinear orders from r²SCAN's search", "program": "our DFT code", "values": {"magnetic order": "none"}, "volume_above_measured_percent": 3.2, "vCPU_hours": 2.0, "longest_run": "Our DFT code, B3LYP relaxation (2 atoms, 11×11×11 k-mesh, 5 steps): 6.5 min on 16 vCPUs (Intel Xeon)"}, {"method": "HSE06+D3, among a few collinear orders from r²SCAN's search", "program": "our DFT code", "values": {"magnetic order": "none"}, "volume_above_measured_percent": -4.9, "vCPU_hours": 1.7, "longest_run": "Our DFT code, HSE06+D3 relaxation (2 atoms, 11×11×11 k-mesh, 4 steps): 5.2 min on 16 vCPUs (Intel Xeon)"}, {"method": "HSE06, among a few collinear orders from r²SCAN's search", "program": "our DFT code", "values": {"magnetic order": "none"}, "volume_above_measured_percent": 1.0, "vCPU_hours": 1.3, "longest_run": "Our DFT code, HSE06 relaxation (2 atoms, 11×11×11 k-mesh, 4 steps): 3.9 min on 16 vCPUs (Intel Xeon)"}, {"method": "HSEsol, among a few collinear orders from r²SCAN's search", "program": "our DFT code", "values": {"magnetic order": "none"}, "volume_above_measured_percent": -2.7, "vCPU_hours": 1.1, "longest_run": "Our DFT code, HSEsol relaxation (2 atoms, 11×11×11 k-mesh, 4 steps): 3.4 min on 16 vCPUs (AMD EPYC)"}, {"method": "PBE0, among a few collinear orders from r²SCAN's search", "program": "our DFT code", "values": {"magnetic order": "none"}, "volume_above_measured_percent": 0.8, "vCPU_hours": 1.0, "longest_run": "Our DFT code, PBE0 relaxation (2 atoms, 11×11×11 k-mesh, 4 steps): 3.0 min on 16 vCPUs (AMD EPYC)"}, {"method": "r²SCAN0, among a few collinear orders from r²SCAN's search", "program": "our DFT code", "values": {"magnetic order": "none"}, "volume_above_measured_percent": -0.7, "vCPU_hours": 1.1, "longest_run": "Our DFT code, r²SCAN0 relaxation (2 atoms, 11×11×11 k-mesh, 4 steps): 3.3 min on 16 vCPUs (AMD EPYC)"}, {"method": "r²SCANh, among a few collinear orders from r²SCAN's search", "program": "our DFT code", "values": {"magnetic order": "none"}, "volume_above_measured_percent": -1.5, "vCPU_hours": 1.0, "longest_run": "Our DFT code, r²SCANh relaxation (2 atoms, 11×11×11 k-mesh, 4 steps): 3.1 min on 16 vCPUs (Intel Xeon)"}]}}